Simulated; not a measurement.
{"formula": "KH", "space_group": "Fm-3m", "property": "cell", "units": {"volume": "Å³ per atom", "a": "Å"}, "notes": ["The measured volume is a single paper's, mostly at room temperature, and other papers' can differ from it by 1 or 2%.", "A calculated cell leaves out zero-point and thermal expansion, unless its method names them.", "The starting structure is a measured one from the Crystallography Open Database, with 2 atoms in the primitive cell.", "A method without structure_from relaxed the crystal itself. Its time sums all of its runs on this crystal, with any search of magnetic orders. A method with structure_from starts from that ground state, whose runs its time leaves out, and so does one with relaxed_again_from, which then relaxes the crystal by its own method. Runs on elements and free atoms, which many crystals share, are mostly left out too. Machines differ, so like runs' times can differ severalfold. K-points are counted before symmetry."], "measured": [{"quantity": "volume", "value": 23.15, "conditions": "at an unlisted temperature", "source": "Wyckoff, Crystal Structures, volume 1, 1963; COD 9008653"}, {"quantity": "a", "value": 5.7, "conditions": "at an unlisted temperature", "source": "Wyckoff, Crystal Structures, volume 1, 1963; COD 9008653"}], "calculated": {"learned potentials": [{"method": "MACE-MPA-0 (a learned potential that was trained on PBE), at its own relaxed structure and not DFT's", "program": "UPET 0.3.1; MACE 0.3.16; ASE 3.30", "calculation": "a look by learned potentials", "values": {"volume": 22.64}, "minus_measured": {"volume": -0.51}, "vCPU_hours": 0.15, "longest_run": "The learned potentials MACE-MPA-0, PET-MAD, PET-OMat and PET-OMATPES, relaxation in each (1 atom): 32 s on 4 vCPUs (AMD EPYC)", "time_is_shared_with": ["PET-MAD", "PET-OMATPES", "PET-OMat"]}, {"method": "PET-MAD (a learned potential that was trained on r²SCAN), at its own relaxed structure and not DFT's", "program": "UPET 0.3.1; MACE 0.3.16; ASE 3.30", "calculation": "a look by learned potentials", "values": {"volume": 22.37}, "minus_measured": {"volume": -0.78}, "vCPU_hours": 0.15, "longest_run": "The learned potentials MACE-MPA-0, PET-MAD, PET-OMat and PET-OMATPES, relaxation in each (1 atom): 32 s on 4 vCPUs (AMD EPYC)", "time_is_shared_with": ["PET-OMATPES", "PET-OMat", "MACE-MPA-0"]}, {"method": "PET-OMat (a learned potential that was trained on PBE), at its own relaxed structure and not DFT's", "program": "UPET 0.3.1; MACE 0.3.16; ASE 3.30", "calculation": "a look by learned potentials", "values": {"volume": 23.18}, "minus_measured": {"volume": 0.03}, "vCPU_hours": 0.15, "longest_run": "The learned potentials MACE-MPA-0, PET-MAD, PET-OMat and PET-OMATPES, relaxation in each (1 atom): 32 s on 4 vCPUs (AMD EPYC)", "time_is_shared_with": ["PET-MAD", "PET-OMATPES", "MACE-MPA-0"]}, {"method": "PET-OMATPES (a learned potential that was trained on r²SCAN), at its own relaxed structure and not DFT's", "program": "UPET 0.3.1; MACE 0.3.16; ASE 3.30", "calculation": "a look by learned potentials", "values": {"volume": 22.68}, "minus_measured": {"volume": -0.47}, "vCPU_hours": 0.15, "longest_run": "The learned potentials MACE-MPA-0, PET-MAD, PET-OMat and PET-OMATPES, relaxation in each (1 atom): 32 s on 4 vCPUs (AMD EPYC)", "time_is_shared_with": ["PET-MAD", "PET-OMat", "MACE-MPA-0"]}], "the local density approximation": [{"method": "LDA", "program": "our DFT code", "values": {"volume": 20.45, "a": 5.47}, "minus_measured": {"volume": -2.7, "a": -0.23}, "volume_above_measured_percent": -11.6, "vCPU_hours": 0.019, "longest_run": "Our DFT code, LDA single point with band energies (2 atoms, 6×6×6 k-mesh, bands at 13 k-points): 4 s on 4 vCPUs (Intel Xeon)"}], "GGAs": [{"method": "AM05", "program": "VASP 6.6.1", "values": {"volume": 22.96, "a": 5.684}, "minus_measured": {"volume": -0.19, "a": -0.016}, "volume_above_measured_percent": -0.8}, {"method": "BLYP", "program": "our DFT code", "values": {"volume": 23.75, "a": 5.749}, "minus_measured": {"volume": 0.6, "a": 0.049}, "volume_above_measured_percent": 2.6, "vCPU_hours": 0.019, "longest_run": "Our DFT code, BLYP single point with band energies (2 atoms, 6×6×6 k-mesh, bands at 53 k-points): 5 s on 4 vCPUs (Intel Xeon)"}, {"method": "PBE", "program": "VASP 6.6.1", "values": {"volume": 23.07, "a": 5.694}, "minus_measured": {"volume": -0.08, "a": -0.006}, "volume_above_measured_percent": -0.3}, {"method": "PBE", "program": "our DFT code", "values": {"volume": 23.12, "a": 5.697}, "minus_measured": {"volume": -0.03, "a": -0.003}, "volume_above_measured_percent": -0.1, "vCPU_hours": 0.018, "longest_run": "Our DFT code, PBE single point with band energies (2 atoms, 6×6×6 k-mesh, bands at 53 k-points): 4 s on 4 vCPUs (Intel Xeon)"}, {"method": "PBEsol", "program": "our DFT code", "values": {"volume": 22.01, "a": 5.605}, "minus_measured": {"volume": -1.14, "a": -0.095}, "volume_above_measured_percent": -4.9, "vCPU_hours": 0.017, "longest_run": "Our DFT code, PBEsol single point (2 atoms, 6×6×6 k-mesh, spin-polarised): 3 s on 4 vCPUs (AMD EPYC)"}, {"method": "PBEsol", "program": "VASP 6.6.1", "values": {"volume": 21.96, "a": 5.601}, "minus_measured": {"volume": -1.19, "a": -0.099}, "volume_above_measured_percent": -5.1}, {"method": "revPBE", "program": "our DFT code", "values": {"volume": 24.69, "a": 5.824}, "minus_measured": {"volume": 1.54, "a": 0.124}, "volume_above_measured_percent": 6.6, "vCPU_hours": 0.017, "longest_run": "Our DFT code, revPBE single point (2 atoms, 6×6×6 k-mesh, spin-polarised): 4 s on 4 vCPUs (Intel Xeon)"}, {"method": "RPBE", "program": "our DFT code", "values": {"volume": 25.02, "a": 5.849}, "minus_measured": {"volume": 1.87, "a": 0.149}, "volume_above_measured_percent": 8.1, "vCPU_hours": 0.014, "longest_run": "Our DFT code, RPBE single point (2 atoms, 6×6×6 k-mesh, spin-polarised): 3 s on 4 vCPUs (AMD EPYC)"}], "GGAs with dispersion forces": [{"method": "BEEF-vdW", "program": "VASP 6.6.1", "values": {"volume": 23.84, "a": 5.756}, "minus_measured": {"volume": 0.69, "a": 0.056}, "volume_above_measured_percent": 3.0}, {"method": "optB86b-vdW", "program": "VASP 6.6.1", "values": {"volume": 22.15, "a": 5.617}, "minus_measured": {"volume": -1.0, "a": -0.083}, "volume_above_measured_percent": -4.3}, {"method": "optB88-vdW", "program": "VASP 6.6.1", "values": {"volume": 21.96, "a": 5.6}, "minus_measured": {"volume": -1.19, "a": -0.1}, "volume_above_measured_percent": -5.1}, {"method": "PBE+D3", "program": "our DFT code", "values": {"volume": 21.77, "a": 5.585}, "minus_measured": {"volume": -1.38, "a": -0.115}, "volume_above_measured_percent": -5.9, "vCPU_hours": 0.022, "longest_run": "Our DFT code, PBE+D3 single point with band energies (2 atoms, 6×6×6 k-mesh, bands at 68 k-points): 4 s on 4 vCPUs (Intel Xeon)"}, {"method": "rev-vdW-DF2", "program": "VASP 6.6.1", "values": {"volume": 22.28, "a": 5.628}, "minus_measured": {"volume": -0.87, "a": -0.072}, "volume_above_measured_percent": -3.7}, {"method": "revPBE+D3", "program": "our DFT code", "values": {"volume": 22.12, "a": 5.614}, "minus_measured": {"volume": -1.03, "a": -0.086}, "volume_above_measured_percent": -4.5, "vCPU_hours": 0.02, "longest_run": "Our DFT code, revPBE+D3 single point (2 atoms, 6×6×6 k-mesh, spin-polarised): 4 s on 4 vCPUs (Intel Xeon)"}, {"method": "rVV10", "program": "VASP 6.6.1", "values": {"volume": 21.81, "a": 5.588}, "minus_measured": {"volume": -1.34, "a": -0.112}, "volume_above_measured_percent": -5.8}, {"method": "vdW-DF-cx", "program": "VASP 6.6.1", "values": {"volume": 22.64, "a": 5.658}, "minus_measured": {"volume": -0.51, "a": -0.042}, "volume_above_measured_percent": -2.2}, {"method": "vdW-DF2", "program": "VASP 6.6.1", "values": {"volume": 22.7, "a": 5.662}, "minus_measured": {"volume": -0.45, "a": -0.038}, "volume_above_measured_percent": -2.0}, {"method": "vdW-DF3-opt2", "program": "VASP 6.6.1", "values": {"volume": 21.94, "a": 5.599}, "minus_measured": {"volume": -1.21, "a": -0.101}, "volume_above_measured_percent": -5.2}], "meta-GGAs": [{"method": "LAK", "program": "VASP 6.6.1", "values": {"volume": 22.01, "a": 5.605}, "minus_measured": {"volume": -1.14, "a": -0.095}, "volume_above_measured_percent": -4.9}, {"method": "MS2", "program": "VASP 6.6.1", "values": {"volume": 22.56, "a": 5.652}, "minus_measured": {"volume": -0.59, "a": -0.048}, "volume_above_measured_percent": -2.5}, {"method": "revTPSS", "program": "VASP 6.6.1", "values": {"volume": 22.71, "a": 5.664}, "minus_measured": {"volume": -0.44, "a": -0.036}, "volume_above_measured_percent": -1.9}, {"method": "r²SCAN", "program": "our DFT code", "values": {"volume": 22.64, "a": 5.658}, "minus_measured": {"volume": -0.51, "a": -0.042}, "volume_above_measured_percent": -2.2, "vCPU_hours": 0.019, "longest_run": "Our DFT code, r²SCAN relaxation (2 atoms, 6×6×6 k-mesh, 4 steps): 4 s on 4 vCPUs (AMD EPYC)"}, {"method": "r²SCAN", "program": "VASP 6.6.1", "values": {"volume": 22.6, "a": 5.654}, "minus_measured": {"volume": -0.55, "a": -0.046}, "volume_above_measured_percent": -2.4}, {"method": "r²SCAN", "program": "ABINIT 10.8.3", "values": {"volume": 22.71, "a": 5.664}, "minus_measured": {"volume": -0.44, "a": -0.036}, "volume_above_measured_percent": -1.9}, {"method": "r²SCAN+D3", "program": "our DFT code", "values": {"volume": 21.98, "a": 5.602}, "minus_measured": {"volume": -1.17, "a": -0.098}, "volume_above_measured_percent": -5.1, "vCPU_hours": 0.022, "longest_run": "Our DFT code, r²SCAN+D3 single point with band energies (2 atoms, 6×6×6 k-mesh, bands at 22 k-points): 5 s on 4 vCPUs (Intel Xeon)"}, {"method": "r²SCAN+D4", "program": "our DFT code", "values": {"volume": 22.29, "a": 5.628}, "minus_measured": {"volume": -0.86, "a": -0.072}, "volume_above_measured_percent": -3.7, "vCPU_hours": 0.022, "longest_run": "Our DFT code, r²SCAN+D4 single point with band energies (2 atoms, 6×6×6 k-mesh, bands at 68 k-points): 5 s on 4 vCPUs (Intel Xeon)"}, {"method": "r²SCAN+rVV10", "program": "our DFT code", "values": {"volume": 22.17, "a": 5.619}, "minus_measured": {"volume": -0.98, "a": -0.081}, "volume_above_measured_percent": -4.2, "vCPU_hours": 0.021, "longest_run": "Our DFT code, r²SCAN+rVV10 single point (2 atoms, 6×6×6 k-mesh, spin-polarised): 5 s on 4 vCPUs (Intel Xeon)"}, {"method": "SCAN", "program": "VASP 6.6.1", "values": {"volume": 22.25, "a": 5.626}, "minus_measured": {"volume": -0.9, "a": -0.074}, "volume_above_measured_percent": -3.9}], "hybrid functionals": [{"method": "B3LYP", "program": "our DFT code", "values": {"volume": 23.25, "a": 5.708}, "minus_measured": {"volume": 0.1, "a": 0.008}, "volume_above_measured_percent": 0.4, "vCPU_hours": 0.061, "longest_run": "Our DFT code, B3LYP relaxation (2 atoms, 4×4×4 k-mesh, 4 steps): 5 s on 16 vCPUs (Intel Xeon)"}, {"method": "HSE06", "program": "our DFT code", "values": {"volume": 22.85, "a": 5.675}, "minus_measured": {"volume": -0.3, "a": -0.025}, "volume_above_measured_percent": -1.3, "vCPU_hours": 0.057, "longest_run": "Our DFT code, r²SCAN relaxation (2 atoms, 6×6×6 k-mesh, 4 steps): 4 s on 4 vCPUs (AMD EPYC)"}, {"method": "HSE06", "program": "VASP 6.6.1", "values": {"volume": 22.81, "a": 5.672}, "minus_measured": {"volume": -0.34, "a": -0.028}, "volume_above_measured_percent": -1.5}, {"method": "HSE06+D3", "program": "our DFT code", "values": {"volume": 20.94, "a": 5.513}, "minus_measured": {"volume": -2.21, "a": -0.187}, "volume_above_measured_percent": -9.5, "vCPU_hours": 0.073, "longest_run": "Our DFT code, HSE06 single point with band energies (2 atoms, 5×5×5 k-mesh, bands at 1 k-point): 7 s on 16 vCPUs (AMD EPYC)"}, {"method": "HSEsol", "program": "our DFT code", "values": {"volume": 22.0, "a": 5.604}, "minus_measured": {"volume": -1.15, "a": -0.096}, "volume_above_measured_percent": -5.0, "vCPU_hours": 0.11, "longest_run": "Our DFT code, HSEsol single point with band energies (2 atoms, 5×5×5 k-mesh, bands at 1 k-point): 13 s on 16 vCPUs (AMD EPYC)"}, {"method": "PBE0", "program": "our DFT code", "values": {"volume": 22.82, "a": 5.673}, "minus_measured": {"volume": -0.33, "a": -0.027}, "volume_above_measured_percent": -1.4, "vCPU_hours": 0.071, "longest_run": "Our DFT code, PBE0 single point with band energies (2 atoms, 5×5×5 k-mesh, bands at 1 k-point): 6 s on 16 vCPUs (AMD EPYC)"}, {"method": "r²SCAN0", "program": "our DFT code", "values": {"volume": 22.52, "a": 5.648}, "minus_measured": {"volume": -0.63, "a": -0.052}, "volume_above_measured_percent": -2.7, "vCPU_hours": 0.072, "longest_run": "Our DFT code, r²SCAN0 single point with band energies (2 atoms, 5×5×5 k-mesh, bands at 1 k-point): 7 s on 16 vCPUs (AMD EPYC)"}, {"method": "r²SCANh", "program": "our DFT code", "values": {"volume": 22.64, "a": 5.658}, "minus_measured": {"volume": -0.51, "a": -0.042}, "volume_above_measured_percent": -2.2, "vCPU_hours": 0.059, "longest_run": "Our DFT code, r²SCANh single point with band energies (2 atoms, 5×5×5 k-mesh, bands at 1 k-point): 5 s on 16 vCPUs (AMD EPYC)"}]}, "without_a_value": [{"methods": ["r²SCAN-L in VASP"], "why": "Our set-up doesn't run it."}, {"methods": ["OFR2 in VASP"], "why": "Our set-up doesn't run it."}]}